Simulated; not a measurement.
{"formula": "Sr2RuO4", "space_group": "I4/mmm", "property": "Sommerfeld coefficient", "units": {"Sommerfeld coefficient": "mJ/(mol K²)"}, "notes": ["A measured coefficient includes the enhancement of the electrons' mass by phonons and by spin fluctuations.", "The measured volume is a single paper's, mostly at room temperature, and other papers' can differ from it by 1 or 2%.", "A value from a ground state's bands leaves out spin–orbit coupling.", "The starting structure is a measured one from the Crystallography Open Database, with 7 atoms in the primitive cell.", "Each ground state has the lowest of a few collinear magnetic orders, which needn't be the real crystal's.", "A method without structure_from relaxed the crystal itself. Its time sums all of its runs on this crystal, with any search of magnetic orders. A method with structure_from starts from that ground state, whose runs its time leaves out, and so does one with relaxed_again_from, which then relaxes the crystal by its own method. Runs on elements and free atoms, which many crystals share, are mostly left out too. Machines differ, so like runs' times can differ severalfold. K-points are counted before symmetry."], "notes_on_several_methods": [{"methods": ["AM05's bands alone, averaged over about 0.1 eV", "BLYP's bands alone, averaged over about 0.1 eV", "revPBE's bands alone, averaged over about 0.1 eV", "RPBE's bands alone, averaged over about 0.1 eV", "BEEF-vdW's bands alone, averaged over about 0.1 eV", "optB88-vdW's bands alone, averaged over about 0.1 eV", "rVV10's bands alone, averaged over about 0.1 eV", "vdW-DF-cx's bands alone, averaged over about 0.1 eV", "vdW-DF2's bands alone, averaged over about 0.1 eV", "vdW-DF3-opt2's bands alone, averaged over about 0.1 eV", "LAK's bands alone, averaged over about 0.1 eV", "MS2's bands alone, averaged over about 0.1 eV", "revTPSS's bands alone, averaged over about 0.1 eV", "r²SCAN's bands alone, averaged over about 0.1 eV", "r²SCAN+D3's bands alone, averaged over about 0.1 eV", "r²SCAN+D4's bands alone, averaged over about 0.1 eV", "r²SCAN+rVV10's bands alone, averaged over about 0.1 eV", "SCAN's bands alone, averaged over about 0.1 eV"], "note": "The ground state's runs didn't search the filling of the open d or f shell, so a state of lower energy, perhaps with a gap, may have been missed."}], "measured": [{"quantity": "Sommerfeld coefficient", "value": 38.2, "conditions": "from 1.5 to 7 K, from the heat capacity, on a single crystal", "source": "Perry et al., New Journal of Physics, 2006"}], "calculated": {"the local density approximation": [{"method": "LDA's bands alone, averaged over about 0.1 eV", "program": "our DFT code", "values": {"Sommerfeld coefficient": 7.71}, "minus_measured": {"Sommerfeld coefficient": -30.49}, "volume_above_measured_percent": -5.2, "magnetic_order": "none", "vCPU_hours": 0.23, "longest_run": "Our DFT code, LDA relaxation (7 atoms, 400 k-points, spin-polarised, 6 steps): 48 s on 4 vCPUs (Intel Xeon)"}], "GGAs": [{"method": "AM05's bands alone, averaged over about 0.1 eV", "program": "VASP 6.6.1", "qualified_as": {"Sommerfeld coefficient": "in its own ferromagnetic order"}, "values": {"Sommerfeld coefficient": 7.95}, "minus_measured": {"Sommerfeld coefficient": -30.25}, "volume_above_measured_percent": -1.8, "magnetic_order": "ferromagnetic"}, {"method": "BLYP's bands alone, averaged over about 0.1 eV", "program": "our DFT code", "qualified_as": {"Sommerfeld coefficient": "in its own antiferromagnetic order"}, "values": {"Sommerfeld coefficient": 6.38}, "minus_measured": {"Sommerfeld coefficient": -31.82}, "volume_above_measured_percent": 5.9, "magnetic_order": "antiferromagnetic", "vCPU_hours": 3.6, "longest_run": "Our DFT code, BLYP relaxation (28 atoms, 96 k-points, spin-polarised, 8 steps): 3.3 min on 16 vCPUs (AMD EPYC)"}, {"method": "PBE's bands alone, averaged over about 0.1 eV", "program": "our DFT code", "values": {"Sommerfeld coefficient": 8.7}, "minus_measured": {"Sommerfeld coefficient": -29.5}, "volume_above_measured_percent": 1.9, "magnetic_order": "none", "vCPU_hours": 1.4, "longest_run": "Our DFT code, PBE single point (14 atoms, 64 k-points, spin-polarised, light settings): 74 s on 4 vCPUs (Intel Xeon)"}, {"method": "PBEsol's bands alone, averaged over about 0.1 eV", "program": "our DFT code", "values": {"Sommerfeld coefficient": 8.07}, "minus_measured": {"Sommerfeld coefficient": -30.13}, "volume_above_measured_percent": -2.3, "magnetic_order": "none", "vCPU_hours": 0.58, "longest_run": "Our DFT code, PBEsol relaxation (7 atoms, 400 k-points, spin-polarised, 7 steps): 2.1 min on 4 vCPUs (Intel Xeon)"}, {"method": "revPBE's bands alone, averaged over about 0.1 eV", "program": "our DFT code", "qualified_as": {"Sommerfeld coefficient": "in its own antiferromagnetic order"}, "values": {"Sommerfeld coefficient": 6.09}, "minus_measured": {"Sommerfeld coefficient": -32.11}, "volume_above_measured_percent": 4.5, "magnetic_order": "antiferromagnetic", "vCPU_hours": 4.3, "longest_run": "Our DFT code, revPBE single point with band energies (28 atoms, 400 k-points, bands at 364 k-points, spin-polarised): 3.5 min on 16 vCPUs (AMD EPYC)"}, {"method": "RPBE's bands alone, averaged over about 0.1 eV", "program": "our DFT code", "qualified_as": {"Sommerfeld coefficient": "in its own antiferromagnetic order"}, "values": {"Sommerfeld coefficient": 6.06}, "minus_measured": {"Sommerfeld coefficient": -32.14}, "volume_above_measured_percent": 5.3, "magnetic_order": "antiferromagnetic", "vCPU_hours": 4.1, "longest_run": "Our DFT code, RPBE single point with band energies (28 atoms, 400 k-points, bands at 357 k-points, spin-polarised): 3.8 min on 16 vCPUs (AMD EPYC)"}], "GGAs with dispersion forces": [{"method": "BEEF-vdW's bands alone, averaged over about 0.1 eV", "program": "VASP 6.6.1", "qualified_as": {"Sommerfeld coefficient": "in its own antiferromagnetic order"}, "values": {"Sommerfeld coefficient": 8.44}, "minus_measured": {"Sommerfeld coefficient": -29.76}, "volume_above_measured_percent": 4.1, "magnetic_order": "antiferromagnetic"}, {"method": "optB86b-vdW's bands alone, averaged over about 0.1 eV", "program": "VASP 6.6.1", "values": {"Sommerfeld coefficient": 8.45}, "minus_measured": {"Sommerfeld coefficient": -29.75}, "volume_above_measured_percent": -0.2, "magnetic_order": "none, undecided"}, {"method": "optB88-vdW's bands alone, averaged over about 0.1 eV", "program": "VASP 6.6.1", "qualified_as": {"Sommerfeld coefficient": "in its own antiferromagnetic order"}, "values": {"Sommerfeld coefficient": 7.22}, "minus_measured": {"Sommerfeld coefficient": -30.98}, "volume_above_measured_percent": 1.2, "magnetic_order": "antiferromagnetic, undecided"}, {"method": "PBE+D3's bands alone, averaged over about 0.1 eV", "program": "our DFT code", "values": {"Sommerfeld coefficient": 8.4}, "minus_measured": {"Sommerfeld coefficient": -29.8}, "volume_above_measured_percent": -0.2, "magnetic_order": "none", "vCPU_hours": 1.3, "longest_run": "Our DFT code, PBE+D3 single point (14 atoms, 486 k-points, spin-polarised): 3.4 min on 4 vCPUs (Intel Xeon)"}, {"method": "rev-vdW-DF2's bands alone, averaged over about 0.1 eV", "program": "VASP 6.6.1", "values": {"Sommerfeld coefficient": 8.47}, "minus_measured": {"Sommerfeld coefficient": -29.73}, "volume_above_measured_percent": -0.3, "magnetic_order": "none, undecided"}, {"method": "revPBE+D3's bands alone, averaged over about 0.1 eV", "program": "our DFT code", "values": {"Sommerfeld coefficient": 8.43}, "minus_measured": {"Sommerfeld coefficient": -29.77}, "volume_above_measured_percent": 0.1, "magnetic_order": "none", "vCPU_hours": 0.84, "longest_run": "Our DFT code, revPBE+D3 single point (14 atoms, 64 k-points, spin-polarised, light settings): 94 s on 4 vCPUs (Intel Xeon)"}, {"method": "rVV10's bands alone, averaged over about 0.1 eV", "program": "VASP 6.6.1", "qualified_as": {"Sommerfeld coefficient": "in its own antiferromagnetic order"}, "values": {"Sommerfeld coefficient": 7.12}, "minus_measured": {"Sommerfeld coefficient": -31.08}, "volume_above_measured_percent": 3.5, "magnetic_order": "antiferromagnetic"}, {"method": "vdW-DF-cx's bands alone, averaged over about 0.1 eV", "program": "VASP 6.6.1", "qualified_as": {"Sommerfeld coefficient": "in its own ferromagnetic order"}, "values": {"Sommerfeld coefficient": 7.98}, "minus_measured": {"Sommerfeld coefficient": -30.22}, "volume_above_measured_percent": -1.3, "magnetic_order": "ferromagnetic"}, {"method": "vdW-DF2's bands alone, averaged over about 0.1 eV", "program": "VASP 6.6.1", "qualified_as": {"Sommerfeld coefficient": "in its own antiferromagnetic order"}, "values": {"Sommerfeld coefficient": 8.24}, "minus_measured": {"Sommerfeld coefficient": -29.96}, "volume_above_measured_percent": 8.2, "magnetic_order": "antiferromagnetic"}, {"method": "vdW-DF3-opt2's bands alone, averaged over about 0.1 eV", "program": "VASP 6.6.1", "qualified_as": {"Sommerfeld coefficient": "in its own antiferromagnetic order"}, "values": {"Sommerfeld coefficient": 7.55}, "minus_measured": {"Sommerfeld coefficient": -30.65}, "volume_above_measured_percent": -0.4, "magnetic_order": "antiferromagnetic, undecided"}], "meta-GGAs": [{"method": "LAK's bands alone, averaged over about 0.1 eV", "program": "VASP 6.6.1", "qualified_as": {"Sommerfeld coefficient": "in its own ferromagnetic order"}, "values": {"Sommerfeld coefficient": 3.8}, "minus_measured": {"Sommerfeld coefficient": -34.4}, "volume_above_measured_percent": 4.2, "magnetic_order": "ferromagnetic, undecided"}, {"method": "MS2's bands alone, averaged over about 0.1 eV", "program": "VASP 6.6.1", "qualified_as": {"Sommerfeld coefficient": "in its own ferromagnetic order"}, "values": {"Sommerfeld coefficient": 4.22}, "minus_measured": {"Sommerfeld coefficient": -33.98}, "volume_above_measured_percent": 0.7, "magnetic_order": "ferromagnetic, undecided"}, {"method": "revTPSS's bands alone, averaged over about 0.1 eV", "program": "VASP 6.6.1", "qualified_as": {"Sommerfeld coefficient": "in its own antiferromagnetic order"}, "values": {"Sommerfeld coefficient": 5.6}, "minus_measured": {"Sommerfeld coefficient": -32.6}, "volume_above_measured_percent": 0.3, "magnetic_order": "antiferromagnetic"}, {"method": "r²SCAN's bands alone, averaged over about 0.1 eV", "program": "our DFT code", "qualified_as": {"Sommerfeld coefficient": "in its own ferromagnetic order"}, "values": {"Sommerfeld coefficient": 3.63}, "minus_measured": {"Sommerfeld coefficient": -34.57}, "volume_above_measured_percent": 0.9, "magnetic_order": "ferromagnetic, undecided", "vCPU_hours": 1.9, "longest_run": "Our DFT code, r²SCAN relaxation (28 atoms, 120 k-points, spin-polarised, 6 steps): 87 s on 16 vCPUs (AMD EPYC)"}, {"method": "r²SCAN's bands alone, averaged over about 0.1 eV", "program": "VASP 6.6.1", "qualified_as": {"Sommerfeld coefficient": "in its own ferromagnetic order"}, "values": {"Sommerfeld coefficient": 3.8}, "minus_measured": {"Sommerfeld coefficient": -34.4}, "volume_above_measured_percent": 1.0, "magnetic_order": "ferromagnetic, undecided"}, {"method": "r²SCAN+D3's bands alone, averaged over about 0.1 eV", "program": "our DFT code", "qualified_as": {"Sommerfeld coefficient": "in its own ferromagnetic order"}, "values": {"Sommerfeld coefficient": 3.54}, "minus_measured": {"Sommerfeld coefficient": -34.66}, "volume_above_measured_percent": 0.0, "magnetic_order": "ferromagnetic, undecided", "vCPU_hours": 2.7, "longest_run": "Our DFT code, r²SCAN+D3 relaxation (14 atoms, 540 k-points, spin-polarised, 5 steps): 2.0 min on 16 vCPUs (AMD EPYC)"}, {"method": "r²SCAN+D4's bands alone, averaged over about 0.1 eV", "program": "our DFT code", "qualified_as": {"Sommerfeld coefficient": "in its own ferromagnetic order"}, "values": {"Sommerfeld coefficient": 3.58}, "minus_measured": {"Sommerfeld coefficient": -34.62}, "volume_above_measured_percent": 0.3, "magnetic_order": "ferromagnetic, undecided", "vCPU_hours": 3.3, "longest_run": "Our DFT code, r²SCAN+D4 relaxation (28 atoms, 120 k-points, spin-polarised, 6 steps): 3.3 min on 16 vCPUs (AMD EPYC)"}, {"method": "r²SCAN+rVV10's bands alone, averaged over about 0.1 eV", "program": "our DFT code", "qualified_as": {"Sommerfeld coefficient": "in its own ferrimagnetic order"}, "values": {"Sommerfeld coefficient": 3.01}, "minus_measured": {"Sommerfeld coefficient": -35.19}, "volume_above_measured_percent": -0.2, "magnetic_order": "ferrimagnetic, undecided", "vCPU_hours": 12, "longest_run": "Our DFT code, r²SCAN+rVV10 relaxation (28 atoms, 120 k-points, spin-polarised, 12 steps): 9.3 min on 16 vCPUs (AMD EPYC)"}, {"method": "SCAN's bands alone, averaged over about 0.1 eV", "program": "VASP 6.6.1", "qualified_as": {"Sommerfeld coefficient": "in its own ferromagnetic order"}, "values": {"Sommerfeld coefficient": 3.63}, "minus_measured": {"Sommerfeld coefficient": -34.57}, "volume_above_measured_percent": 0.2, "magnetic_order": "ferromagnetic"}], "hybrid functionals": [{"method": "B3LYP's bands alone, averaged over about 0.1 eV", "program": "our DFT code", "qualified_as": {"Sommerfeld coefficient": "since those have a gap"}, "values": {"Sommerfeld coefficient": 0.0}, "minus_measured": {"Sommerfeld coefficient": -38.2}, "volume_above_measured_percent": 3.5, "magnetic_order": "antiferromagnetic, undecided", "vCPU_hours": 32, "longest_run": "Our DFT code, B3LYP relaxation (14 atoms, 100 k-points, spin-polarised, 5 steps): 26 min on 16 vCPUs (Intel Xeon)"}, {"method": "HSE06's bands alone, averaged over about 0.1 eV", "program": "our DFT code", "qualified_as": {"Sommerfeld coefficient": "since those have a gap"}, "values": {"Sommerfeld coefficient": 0.0}, "minus_measured": {"Sommerfeld coefficient": -38.2}, "volume_above_measured_percent": 0.2, "magnetic_order": "antiferromagnetic, undecided", "vCPU_hours": 22, "longest_run": "Our DFT code, HSE06 relaxation (14 atoms, 100 k-points, spin-polarised, 7 steps): 14 min on 16 vCPUs (AMD EPYC)"}, {"method": "HSE06+D3's bands alone, averaged over about 0.1 eV", "program": "our DFT code", "qualified_as": {"Sommerfeld coefficient": "since those have a gap"}, "values": {"Sommerfeld coefficient": 0.0}, "minus_measured": {"Sommerfeld coefficient": -38.2}, "volume_above_measured_percent": -2.5, "magnetic_order": "antiferromagnetic, undecided", "vCPU_hours": 185, "longest_run": "Our DFT code, HSE06+D3 relaxation (28 atoms, 64 k-points, spin-polarised, 9 steps): 3.4 h on 32 vCPUs (AMD EPYC)"}, {"method": "HSEsol's bands alone, averaged over about 0.1 eV", "program": "our DFT code", "qualified_as": {"Sommerfeld coefficient": "since those have a gap"}, "values": {"Sommerfeld coefficient": 0.0}, "minus_measured": {"Sommerfeld coefficient": -38.2}, "volume_above_measured_percent": -2.6, "magnetic_order": "antiferromagnetic, undecided", "vCPU_hours": 26, "longest_run": "Our DFT code, HSEsol single point (14 atoms, 100 k-points, spin-polarised): 15 min on 16 vCPUs (AMD EPYC)"}, {"method": "PBE0's bands alone, averaged over about 0.1 eV", "program": "our DFT code", "qualified_as": {"Sommerfeld coefficient": "since those have a gap"}, "values": {"Sommerfeld coefficient": 0.0}, "minus_measured": {"Sommerfeld coefficient": -38.2}, "volume_above_measured_percent": 0.2, "magnetic_order": "antiferromagnetic", "vCPU_hours": 24, "longest_run": "Our DFT code, PBE0 relaxation (14 atoms, 100 k-points, spin-polarised, 6 steps): 13 min on 16 vCPUs (AMD EPYC)"}, {"method": "r²SCAN0's bands alone, averaged over about 0.1 eV", "program": "our DFT code", "qualified_as": {"Sommerfeld coefficient": "since those have a gap"}, "values": {"Sommerfeld coefficient": 0.0}, "minus_measured": {"Sommerfeld coefficient": -38.2}, "volume_above_measured_percent": -0.6, "magnetic_order": "antiferromagnetic", "vCPU_hours": 28, "longest_run": "Our DFT code, r²SCAN0 relaxation (14 atoms, 100 k-points, spin-polarised, 7 steps): 24 min on 16 vCPUs (AMD EPYC)"}, {"method": "r²SCANh's bands alone, averaged over about 0.1 eV", "program": "our DFT code", "qualified_as": {"Sommerfeld coefficient": "since those have a gap"}, "values": {"Sommerfeld coefficient": 0.0}, "minus_measured": {"Sommerfeld coefficient": -38.2}, "volume_above_measured_percent": 0.3, "magnetic_order": "antiferromagnetic, undecided", "vCPU_hours": 29, "longest_run": "Our DFT code, r²SCANh relaxation (14 atoms, 100 k-points, spin-polarised, 8 steps): 29 min on 16 vCPUs (AMD EPYC)"}]}, "without_a_value": [{"methods": ["OFR2 in VASP"], "why": "Our set-up doesn't run it."}]}